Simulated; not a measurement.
{"formula": "NaMgF3", "space_group": "Pnma", "property": "formation and cohesive energy", "units": {"formation energy": "eV per atom", "cohesive energy": "eV per atom"}, "notes": ["A measured enthalpy of formation is usually for about 298 K, and from the elements in their standard states. It includes zero-point motion and the heat that the compound and its elements take up from 0 K, which a calculated formation energy leaves out.", "The measured volume is a single paper's, mostly at room temperature, and other papers' can differ from it by 1 or 2%.", "The starting structure is a measured one from the Crystallography Open Database, with 20 atoms in the primitive cell.", "A method without structure_from relaxed the crystal itself. Its time sums all of its runs on this crystal, with any search of magnetic orders. A method with structure_from starts from that ground state, whose runs its time leaves out, and so does one with relaxed_again_from, which then relaxes the crystal by its own method. Runs on elements and free atoms, which many crystals share, are mostly left out too. Machines differ, so like runs' times can differ severalfold. K-points are counted before symmetry."], "measured": [{"quantity": "enthalpy of formation", "value": -3.527, "conditions": "at 298 K, from the enthalpy of precipitation, taken here to be of the form with space group Pnma", "source": "Finch et al., Canadian Journal of Chemistry, 1968"}, {"quantity": "cohesive energy", "value": 4.55, "conditions": "as an enthalpy, which we made from the first enthalpy of formation above and the elements' measured enthalpies of atomisation at 298 K", "source": "for the elements, Cox et al., CODATA Key Values for Thermodynamics, 1989", "remark": "Vibrations, and the free atoms' spin–orbit coupling, usually put such a value below the cohesive energy that is calculated without them, most of all with light or with heavy elements."}], "calculated": {"the local density approximation": [{"method": "LDA", "program": "our DFT code", "notes": ["Its PAW files were made for PBE, and in tests two programs' LDA formation energies typically differed by 0.01 eV per atom, and by 0.02 in oxides."], "values": {"formation energy": -3.457}, "minus_measured": {"formation energy": 0.07}, "volume_above_measured_percent": -6.2, "vCPU_hours": 0.072, "longest_run": "Our DFT code, LDA relaxation (20 atoms, 54 k-points, 6 steps): 17 s on 4 vCPUs (AMD EPYC)"}], "GGAs": [{"method": "BLYP", "program": "our DFT code", "values": {"formation energy": -3.39}, "minus_measured": {"formation energy": 0.137}, "volume_above_measured_percent": 5.4, "vCPU_hours": 0.07, "longest_run": "Our DFT code, BLYP relaxation (20 atoms, 36 k-points, 8 steps): 23 s on 4 vCPUs (AMD EPYC)"}, {"method": "PBE", "program": "our DFT code", "values": {"formation energy": -3.222}, "minus_measured": {"formation energy": 0.305}, "volume_above_measured_percent": 4.3, "vCPU_hours": 0.061, "longest_run": "Our DFT code, PBE relaxation (20 atoms, 36 k-points, 6 steps): 16 s on 4 vCPUs (AMD EPYC)"}, {"method": "PBEsol", "program": "our DFT code", "values": {"formation energy": -3.232}, "minus_measured": {"formation energy": 0.295}, "volume_above_measured_percent": 0.2, "vCPU_hours": 0.056, "longest_run": "Our DFT code, PBEsol single point with band energies (20 atoms, 36 k-points, bands at 72 k-points): 11 s on 4 vCPUs (AMD EPYC)"}, {"method": "revPBE", "program": "our DFT code", "values": {"formation energy": -3.115}, "minus_measured": {"formation energy": 0.412}, "volume_above_measured_percent": 9.3, "vCPU_hours": 0.069, "longest_run": "Our DFT code, revPBE relaxation (20 atoms, 36 k-points, 7 steps): 20 s on 4 vCPUs (AMD EPYC)"}, {"method": "RPBE", "program": "our DFT code", "values": {"formation energy": -3.121}, "minus_measured": {"formation energy": 0.406}, "volume_above_measured_percent": 10.3, "vCPU_hours": 0.064, "longest_run": "Our DFT code, RPBE relaxation (20 atoms, 36 k-points, 6 steps): 17 s on 4 vCPUs (AMD EPYC)"}], "GGAs with dispersion forces": [{"method": "BEEF-vdW", "program": "VASP 6.6.1", "values": {"formation energy": -3.377}, "minus_measured": {"formation energy": 0.15}, "volume_above_measured_percent": 6.3}, {"method": "optB86b-vdW", "program": "VASP 6.6.1", "values": {"formation energy": -3.387}, "minus_measured": {"formation energy": 0.14}, "volume_above_measured_percent": 1.1}, {"method": "optB88-vdW", "program": "VASP 6.6.1", "values": {"formation energy": -3.479}, "minus_measured": {"formation energy": 0.048}, "volume_above_measured_percent": 0.8}, {"method": "PBE+D3", "program": "our DFT code", "values": {"formation energy": -3.284}, "minus_measured": {"formation energy": 0.243}, "volume_above_measured_percent": 1.1, "vCPU_hours": 0.062, "longest_run": "Our DFT code, PBE+D3 relaxation (20 atoms, 36 k-points, 6 steps): 16 s on 4 vCPUs (AMD EPYC)"}, {"method": "rev-vdW-DF2", "program": "VASP 6.6.1", "values": {"formation energy": -3.369}, "minus_measured": {"formation energy": 0.158}, "volume_above_measured_percent": 1.4}, {"method": "revPBE+D3", "program": "our DFT code", "values": {"formation energy": -3.232}, "minus_measured": {"formation energy": 0.295}, "volume_above_measured_percent": 2.9, "vCPU_hours": 0.068, "longest_run": "Our DFT code, revPBE+D3 relaxation (20 atoms, 36 k-points, 7 steps): 20 s on 4 vCPUs (AMD EPYC)"}, {"method": "rVV10", "program": "VASP 6.6.1", "values": {"formation energy": -3.406}, "minus_measured": {"formation energy": 0.121}, "volume_above_measured_percent": 1.4}, {"method": "vdW-DF-cx", "program": "VASP 6.6.1", "values": {"formation energy": -3.313}, "minus_measured": {"formation energy": 0.214}, "volume_above_measured_percent": 2.4}, {"method": "vdW-DF2", "program": "VASP 6.6.1", "values": {"formation energy": -3.58}, "minus_measured": {"formation energy": -0.053}, "volume_above_measured_percent": 4.1}, {"method": "vdW-DF3-opt2", "program": "VASP 6.6.1", "values": {"formation energy": -3.395}, "minus_measured": {"formation energy": 0.132}, "volume_above_measured_percent": 0.3}], "meta-GGAs": [{"method": "LAK", "program": "VASP 6.6.1", "values": {"formation energy": -3.618}, "minus_measured": {"formation energy": -0.091}, "volume_above_measured_percent": -3.3}, {"method": "MS2", "program": "VASP 6.6.1", "values": {"formation energy": -3.233}, "minus_measured": {"formation energy": 0.294}, "volume_above_measured_percent": -1.5}, {"method": "OFR2", "program": "VASP 6.6.1", "notes": ["In our tests this functional took one or more elements, which it isn't run on, to energies that seem too low by over 0.1 eV per atom. A compound could do the same."], "values": {"formation energy": -3.212}, "minus_measured": {"formation energy": 0.315}, "volume_above_measured_percent": -2.3}, {"method": "revTPSS", "program": "VASP 6.6.1", "notes": ["In our tests this functional took one or more elements, which it isn't run on, to energies that seem too low by over 0.1 eV per atom. A compound could do the same."], "values": {"formation energy": -3.208}, "minus_measured": {"formation energy": 0.319}, "volume_above_measured_percent": 1.5}, {"method": "r²SCAN", "program": "our DFT code", "values": {"formation energy": -3.513, "cohesive energy": 4.6}, "minus_measured": {"formation energy": 0.014, "cohesive energy": 0.05}, "volume_above_measured_percent": -1.5, "vCPU_hours": 0.12, "longest_run": "Our DFT code, r²SCAN single point (20 atoms, 36 k-points, spin-polarised): 44 s on 4 vCPUs (Intel Xeon Platinum 8175M)"}, {"method": "r²SCAN", "program": "VASP 6.6.1", "values": {"formation energy": -3.54, "cohesive energy": 4.6}, "minus_measured": {"formation energy": -0.013, "cohesive energy": 0.05}, "volume_above_measured_percent": -2.3}, {"method": "r²SCAN+D3", "program": "our DFT code", "values": {"formation energy": -3.547}, "minus_measured": {"formation energy": -0.02}, "volume_above_measured_percent": -2.9, "vCPU_hours": 0.098, "longest_run": "Our DFT code, r²SCAN+D3 relaxation (20 atoms, 36 k-points, 7 steps): 26 s on 4 vCPUs (AMD EPYC)"}, {"method": "r²SCAN+D4", "program": "our DFT code", "values": {"formation energy": -3.537}, "minus_measured": {"formation energy": -0.01}, "volume_above_measured_percent": -2.1, "vCPU_hours": 0.093, "longest_run": "Our DFT code, r²SCAN+D4 relaxation (20 atoms, 36 k-points, 4 steps): 17 s on 4 vCPUs (AMD EPYC)"}, {"method": "r²SCAN+rVV10", "program": "our DFT code", "values": {"formation energy": -3.548, "cohesive energy": 4.67}, "minus_measured": {"formation energy": -0.021, "cohesive energy": 0.12}, "volume_above_measured_percent": -2.8, "vCPU_hours": 0.2, "longest_run": "Our DFT code, r²SCAN+rVV10 single point (20 atoms, 36 k-points, spin-polarised): 23 s on 4 vCPUs (AMD EPYC)"}, {"method": "SCAN", "program": "VASP 6.6.1", "values": {"formation energy": -3.554}, "minus_measured": {"formation energy": -0.027}, "volume_above_measured_percent": -3.5}], "hybrid functionals": [{"method": "B3LYP", "program": "our DFT code", "values": {"formation energy": -3.546}, "minus_measured": {"formation energy": -0.019}, "volume_above_measured_percent": 1.3, "vCPU_hours": 0.37, "longest_run": "Our DFT code, r²SCAN single point (20 atoms, 180 k-points): 40 s on 4 vCPUs (Intel Xeon)"}, {"method": "HSE06", "program": "our DFT code", "values": {"formation energy": -3.369}, "minus_measured": {"formation energy": 0.158}, "volume_above_measured_percent": 0.3, "vCPU_hours": 0.71, "longest_run": "Our DFT code, HSE06 relaxation (20 atoms, 18 k-points, 4 steps): 1.9 min on 16 vCPUs (AMD EPYC)"}, {"method": "HSE06+D3", "program": "our DFT code", "values": {"formation energy": -3.436}, "minus_measured": {"formation energy": 0.091}, "volume_above_measured_percent": -3.3, "vCPU_hours": 0.62, "longest_run": "Our DFT code, HSE06+D3 relaxation (20 atoms, 18 k-points, 4 steps): 64 s on 16 vCPUs (Intel Xeon)"}, {"method": "HSEsol", "program": "our DFT code", "values": {"formation energy": -3.395}, "minus_measured": {"formation energy": 0.132}, "volume_above_measured_percent": -2.7, "vCPU_hours": 0.5, "longest_run": "Our DFT code, HSEsol relaxation (20 atoms, 18 k-points, 4 steps): 46 s on 16 vCPUs (AMD EPYC)"}, {"method": "PBE0", "program": "our DFT code", "values": {"formation energy": -3.38}, "minus_measured": {"formation energy": 0.147}, "volume_above_measured_percent": 0.3, "vCPU_hours": 0.31, "longest_run": "Our DFT code, r²SCAN single point (20 atoms, 200 k-points): 50 s on 4 vCPUs (Intel Xeon)"}, {"method": "r²SCAN0", "program": "our DFT code", "values": {"formation energy": -3.594}, "minus_measured": {"formation energy": -0.067}, "volume_above_measured_percent": -3.3, "vCPU_hours": 0.36, "longest_run": "Our DFT code, r²SCAN single point (20 atoms, 200 k-points): 49 s on 4 vCPUs (Intel Xeon)"}, {"method": "r²SCANh", "program": "our DFT code", "values": {"formation energy": -3.547}, "minus_measured": {"formation energy": -0.02}, "volume_above_measured_percent": -2.3, "vCPU_hours": 0.48, "longest_run": "Our DFT code, r²SCAN single point (20 atoms, 200 k-points): 50 s on 4 vCPUs (Intel Xeon)"}]}, "without_a_value": [{"methods": ["AM05 in VASP"], "why": "It ran, and gave no value of this that we count. Its report says: Elemental F couldn't be calculated in AM05, so there is no formation energy."}]}